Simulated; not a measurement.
{"formula": "SnS", "space_group": "Pnma", "property": "formation and cohesive energy", "units": {"formation energy": "eV per atom", "cohesive energy": "eV per atom"}, "notes": ["A measured enthalpy of formation is usually for about 298 K, and from the elements in their standard states. It includes zero-point motion and the heat that the compound and its elements take up from 0 K, which a calculated formation energy leaves out.", "The measured volume is a single paper's, mostly at room temperature, and other papers' can differ from it by 1 or 2%.", "Where a quantity has two measured values, the differences are from the first that is of the same thing as the calculation.", "The starting structure is a measured one from the Crystallography Open Database, with 8 atoms in the primitive cell.", "A method without structure_from relaxed the crystal itself. Its time sums all of its runs on this crystal, with any search of magnetic orders. A method with structure_from starts from that ground state, whose runs its time leaves out, and so does one with relaxed_again_from, which then relaxes the crystal by its own method. Runs on elements and free atoms, which many crystals share, are mostly left out too. Machines differ, so like runs' times can differ severalfold. K-points are counted before symmetry."], "measured": [{"quantity": "enthalpy of formation", "value": -0.57, "conditions": "at 298 K, taken here to be of the form with space group Pnma", "source": "quoted by Stevanović et al., Physical Review B, 2012"}, {"quantity": "enthalpy of formation", "value": -0.52, "conditions": "taken here to be of the form with space group Pnma", "source": "quoted by Wang et al., arXiv:1904.12469, 2019"}, {"quantity": "cohesive energy", "value": 3.57, "conditions": "as an enthalpy, which we made from the first enthalpy of formation above and the elements' measured enthalpies of atomisation at 298 K", "source": "for the elements, Cox et al., CODATA Key Values for Thermodynamics, 1989", "remark": "Vibrations, and the free atoms' spin–orbit coupling, usually put such a value below the cohesive energy that is calculated without them, most of all with light or with heavy elements."}], "calculated": {"learned potentials": [{"method": "MACE-MPA-0 (a learned potential that was trained on PBE), at its own relaxed structure and not DFT's", "program": "UPET 0.3.1; MACE 0.3.16; ASE 3.30", "values": {"formation energy": -0.451}, "minus_measured": {"formation energy": 0.119}, "vCPU_hours": 0.33, "longest_run": "The learned potentials MACE-MPA-0, PET-MAD, PET-OMat and PET-OMATPES, relaxation in each (32 atoms): 1.9 min on 4 vCPUs (AMD EPYC)", "time_is_shared_with": ["PET-MAD", "PET-OMATPES", "PET-OMat"]}, {"method": "PET-MAD (a learned potential that was trained on r²SCAN), at its own relaxed structure and not DFT's", "program": "UPET 0.3.1; MACE 0.3.16; ASE 3.30", "values": {"formation energy": -0.479}, "minus_measured": {"formation energy": 0.091}, "vCPU_hours": 0.33, "longest_run": "The learned potentials MACE-MPA-0, PET-MAD, PET-OMat and PET-OMATPES, relaxation in each (32 atoms): 1.9 min on 4 vCPUs (AMD EPYC)", "time_is_shared_with": ["PET-OMATPES", "PET-OMat", "MACE-MPA-0"]}, {"method": "PET-OMat (a learned potential that was trained on PBE), at its own relaxed structure and not DFT's", "program": "UPET 0.3.1; MACE 0.3.16; ASE 3.30", "values": {"formation energy": -0.444}, "minus_measured": {"formation energy": 0.126}, "vCPU_hours": 0.33, "longest_run": "The learned potentials MACE-MPA-0, PET-MAD, PET-OMat and PET-OMATPES, relaxation in each (32 atoms): 1.9 min on 4 vCPUs (AMD EPYC)", "time_is_shared_with": ["PET-MAD", "PET-OMATPES", "MACE-MPA-0"]}, {"method": "PET-OMATPES (a learned potential that was trained on r²SCAN), at its own relaxed structure and not DFT's", "program": "UPET 0.3.1; MACE 0.3.16; ASE 3.30", "values": {"formation energy": -0.467}, "minus_measured": {"formation energy": 0.103}, "vCPU_hours": 0.33, "longest_run": "The learned potentials MACE-MPA-0, PET-MAD, PET-OMat and PET-OMATPES, relaxation in each (32 atoms): 1.9 min on 4 vCPUs (AMD EPYC)", "time_is_shared_with": ["PET-MAD", "PET-OMat", "MACE-MPA-0"]}], "the local density approximation": [{"method": "LDA", "program": "our DFT code", "notes": ["Its PAW files were made for PBE, and in tests two programs' LDA formation energies typically differed by 0.01 eV per atom, and by 0.02 in oxides."], "values": {"formation energy": -0.502}, "minus_measured": {"formation energy": 0.068}, "volume_above_measured_percent": -6.2, "vCPU_hours": 0.19, "longest_run": "Our DFT code, LDA relaxation (8 atoms, 200 k-points, 8 steps): 74 s on 4 vCPUs (AMD EPYC)"}], "GGAs": [{"method": "BLYP", "program": "our DFT code", "caution": "Some of these results are doubtful; see the notes after them.", "values": {"formation energy": -0.456}, "minus_measured": {"formation energy": 0.114}, "volume_above_measured_percent": 35.4, "vCPU_hours": 0.28, "longest_run": "Our DFT code, BLYP relaxation (8 atoms, 140 k-points, 10 steps): 95 s on 4 vCPUs (AMD EPYC)", "notes_on_the_results": {"notes": ["Its layers, chains or molecules are all but unbound in this functional, so its volume probably depends on where the relaxation stopped."]}}, {"method": "PBE", "program": "VASP 6.6.1", "values": {"formation energy": -0.452}, "minus_measured": {"formation energy": 0.118}, "volume_above_measured_percent": 6.0}, {"method": "PBE", "program": "our DFT code", "values": {"formation energy": -0.457}, "minus_measured": {"formation energy": 0.113}, "volume_above_measured_percent": 6.0, "vCPU_hours": 0.17, "longest_run": "Our DFT code, PBE relaxation (8 atoms, 196 k-points, 10 steps): 67 s on 4 vCPUs (Intel Xeon)"}, {"method": "PBEsol", "program": "our DFT code", "values": {"formation energy": -0.487}, "minus_measured": {"formation energy": 0.083}, "volume_above_measured_percent": -3.2, "vCPU_hours": 0.24, "longest_run": "Our DFT code, PBEsol relaxation (8 atoms, 200 k-points, 9 steps): 84 s on 4 vCPUs (AMD EPYC)"}, {"method": "PBEsol", "program": "VASP 6.6.1", "values": {"formation energy": -0.481}, "minus_measured": {"formation energy": 0.089}, "volume_above_measured_percent": -3.2}, {"method": "revPBE", "program": "our DFT code", "values": {"formation energy": -0.402}, "minus_measured": {"formation energy": 0.168}, "volume_above_measured_percent": 13.5, "vCPU_hours": 0.2, "longest_run": "Our DFT code, revPBE relaxation (8 atoms, 168 k-points, 8 steps): 70 s on 4 vCPUs (AMD EPYC)"}, {"method": "RPBE", "program": "our DFT code", "caution": "Some of these results are doubtful; see the notes after them.", "values": {"formation energy": -0.398}, "minus_measured": {"formation energy": 0.172}, "volume_above_measured_percent": 20.3, "vCPU_hours": 0.29, "longest_run": "Our DFT code, RPBE relaxation (8 atoms, 168 k-points, 11 steps): 1.7 min on 4 vCPUs (AMD EPYC)", "notes_on_the_results": {"notes": ["Its layers, chains or molecules are all but unbound in this functional, so its volume probably depends on where the relaxation stopped."]}}], "GGAs with dispersion forces": [{"method": "BEEF-vdW", "program": "VASP 6.6.1", "values": {"formation energy": -0.503}, "minus_measured": {"formation energy": 0.067}, "volume_above_measured_percent": 12.1}, {"method": "optB86b-vdW", "program": "VASP 6.6.1", "values": {"formation energy": -0.538}, "minus_measured": {"formation energy": 0.032}, "volume_above_measured_percent": 0.8}, {"method": "optB88-vdW", "program": "VASP 6.6.1", "values": {"formation energy": -0.56}, "minus_measured": {"formation energy": 0.01}, "volume_above_measured_percent": 4.8}, {"method": "PBE+D3", "program": "our DFT code", "values": {"formation energy": -0.525}, "minus_measured": {"formation energy": 0.045}, "volume_above_measured_percent": -1.8, "vCPU_hours": 0.18, "longest_run": "Our DFT code, PBE+D3 relaxation (8 atoms, 200 k-points, 8 steps): 59 s on 4 vCPUs (Intel Xeon)"}, {"method": "rev-vdW-DF2", "program": "VASP 6.6.1", "values": {"formation energy": -0.544}, "minus_measured": {"formation energy": 0.026}, "volume_above_measured_percent": 1.7}, {"method": "revPBE+D3", "program": "our DFT code", "values": {"formation energy": -0.551}, "minus_measured": {"formation energy": 0.019}, "volume_above_measured_percent": -4.3, "vCPU_hours": 0.25, "longest_run": "Our DFT code, revPBE+D3 relaxation (8 atoms, 200 k-points, 9 steps): 85 s on 4 vCPUs (AMD EPYC)"}, {"method": "rVV10", "program": "VASP 6.6.1", "values": {"formation energy": -0.553}, "minus_measured": {"formation energy": 0.017}, "volume_above_measured_percent": 7.0}, {"method": "vdW-DF-cx", "program": "VASP 6.6.1", "values": {"formation energy": -0.523}, "minus_measured": {"formation energy": 0.047}, "volume_above_measured_percent": -2.1}, {"method": "vdW-DF2", "program": "VASP 6.6.1", "values": {"formation energy": -0.585}, "minus_measured": {"formation energy": -0.015}, "volume_above_measured_percent": 22.5}, {"method": "vdW-DF3-opt2", "program": "VASP 6.6.1", "values": {"formation energy": -0.541}, "minus_measured": {"formation energy": 0.029}, "volume_above_measured_percent": 0.9}, {"method": "BEEF-vdW, with its ensemble's spread", "program": "VASP 6.6.1", "relaxed_again_from": "r²SCAN+rVV10", "uncertainty_of_the_calculation": {"formation energy": 0.09}, "values": {"formation energy": -0.503}, "minus_measured": {"formation energy": 0.067}}], "meta-GGAs": [{"method": "LAK", "program": "VASP 6.6.1", "values": {"formation energy": -0.497}, "minus_measured": {"formation energy": 0.073}, "volume_above_measured_percent": 18.7}, {"method": "MS2", "program": "VASP 6.6.1", "values": {"formation energy": -0.453}, "minus_measured": {"formation energy": 0.117}, "volume_above_measured_percent": -0.4}, {"method": "OFR2", "program": "VASP 6.6.1", "notes": ["In our tests this functional took one or more elements, which it isn't run on, to energies that seem too low by over 0.1 eV per atom. A compound could do the same."], "values": {"formation energy": -0.48}, "minus_measured": {"formation energy": 0.09}, "volume_above_measured_percent": -0.3}, {"method": "r²SCAN", "program": "our DFT code", "values": {"formation energy": -0.488, "cohesive energy": 3.6}, "minus_measured": {"formation energy": 0.082, "cohesive energy": 0.03}, "volume_above_measured_percent": 5.5, "vCPU_hours": 0.36, "longest_run": "Our DFT code, r²SCAN relaxation (8 atoms, 50 k-points, 9 steps): 57 s on 4 vCPUs (AMD EPYC)"}, {"method": "r²SCAN", "program": "VASP 6.6.1", "values": {"formation energy": -0.495, "cohesive energy": 3.57}, "minus_measured": {"formation energy": 0.075, "cohesive energy": 0.0}, "volume_above_measured_percent": 5.6}, {"method": "r²SCAN", "program": "ABINIT 10.8.3", "values": {"formation energy": -0.493}, "minus_measured": {"formation energy": 0.077}, "volume_above_measured_percent": 5.5}, {"method": "r²SCAN+D3", "program": "our DFT code", "values": {"formation energy": -0.517}, "minus_measured": {"formation energy": 0.053}, "volume_above_measured_percent": 1.6, "vCPU_hours": 0.32, "longest_run": "Our DFT code, r²SCAN+D3 relaxation (8 atoms, 50 k-points, 10 steps): 79 s on 4 vCPUs (AMD EPYC)"}, {"method": "r²SCAN+rVV10", "program": "our DFT code", "values": {"formation energy": -0.522, "cohesive energy": 3.79}, "minus_measured": {"formation energy": 0.048, "cohesive energy": 0.22}, "volume_above_measured_percent": 1.5, "vCPU_hours": 0.38, "longest_run": "Our DFT code, r²SCAN+rVV10 relaxation (8 atoms, 50 k-points, 11 steps): 76 s on 4 vCPUs (AMD EPYC)"}, {"method": "SCAN", "program": "VASP 6.6.1", "values": {"formation energy": -0.472}, "minus_measured": {"formation energy": 0.098}, "volume_above_measured_percent": 4.0}, {"method": "r²SCAN+rVV10, corrected for spin–orbit coupling", "program": "our DFT code", "structure_from": "r²SCAN+rVV10", "spin_orbit_shift_from": {"formation energy": "r²SCAN+rVV10+SOC in our DFT code", "cohesive energy": "r²SCAN+rVV10+SOC in our DFT code"}, "values": {"formation energy": -0.512}, "minus_measured": {"formation energy": 0.058}, "vCPU_hours": 0.071, "longest_run": "Our DFT code, r²SCAN+rVV10+SOC single point with band energies (8 atoms, 32 k-points, bands at 16 k-points): 16 s on 16 vCPUs (AMD EPYC)"}, {"method": "r²SCAN, corrected for spin–orbit coupling", "program": "our DFT code", "structure_from": "r²SCAN", "spin_orbit_shift_from": {"formation energy": "r²SCAN+SOC in our DFT code", "cohesive energy": "r²SCAN+SOC in our DFT code"}, "values": {"formation energy": -0.478}, "minus_measured": {"formation energy": 0.092}, "vCPU_hours": 0.073, "longest_run": "Our DFT code, r²SCAN+SOC single point with band energies (8 atoms, 32 k-points, bands at 15 k-points): 66 s on 4 vCPUs (AMD EPYC)"}], "hybrid functionals": [{"method": "B3LYP", "program": "our DFT code", "caution": "Some of these results are doubtful; see the notes after them.", "values": {"formation energy": -0.462}, "minus_measured": {"formation energy": 0.108}, "volume_above_measured_percent": 26.9, "vCPU_hours": 2.5, "longest_run": "Our DFT code, B3LYP relaxation (8 atoms, 24 k-points, 11 steps): 6.4 min on 16 vCPUs (AMD EPYC)", "notes_on_the_results": {"notes": ["Its layers, chains or molecules are all but unbound in this functional, so its volume probably depends on where the relaxation stopped."]}}, {"method": "HSE06", "program": "our DFT code", "values": {"formation energy": -0.441}, "minus_measured": {"formation energy": 0.129}, "volume_above_measured_percent": 3.9, "vCPU_hours": 1.5, "longest_run": "Our DFT code, HSE06 relaxation (8 atoms, 24 k-points, 8 steps): 2.4 min on 16 vCPUs (AMD EPYC)"}, {"method": "HSE06", "program": "VASP 6.6.1", "values": {"formation energy": -0.434}, "minus_measured": {"formation energy": 0.136}, "volume_above_measured_percent": 4.5}, {"method": "HSE06+D3", "program": "our DFT code", "values": {"formation energy": -0.537}, "minus_measured": {"formation energy": 0.033}, "volume_above_measured_percent": -4.7, "vCPU_hours": 2.2, "longest_run": "Our DFT code, HSE06+D3 relaxation (8 atoms, 36 k-points, 8 steps): 3.2 min on 16 vCPUs (Intel Xeon)"}, {"method": "HSEsol", "program": "our DFT code", "values": {"formation energy": -0.468}, "minus_measured": {"formation energy": 0.102}, "volume_above_measured_percent": -1.9, "vCPU_hours": 3.6, "longest_run": "Our DFT code, HSEsol relaxation (8 atoms, 24 k-points, 9 steps): 4.7 min on 16 vCPUs (AMD EPYC)"}, {"method": "PBE0", "program": "our DFT code", "values": {"formation energy": -0.445}, "minus_measured": {"formation energy": 0.125}, "volume_above_measured_percent": 4.5, "vCPU_hours": 1.9, "longest_run": "Our DFT code, PBE0 relaxation (8 atoms, 24 k-points, 8 steps): 4.2 min on 16 vCPUs (AMD EPYC)"}, {"method": "r²SCAN0", "program": "our DFT code", "values": {"formation energy": -0.458}, "minus_measured": {"formation energy": 0.112}, "volume_above_measured_percent": 5.7, "vCPU_hours": 1.8, "longest_run": "Our DFT code, r²SCAN0 relaxation (8 atoms, 24 k-points, 8 steps): 3.7 min on 16 vCPUs (AMD EPYC)"}, {"method": "r²SCANh", "program": "our DFT code", "values": {"formation energy": -0.477}, "minus_measured": {"formation energy": 0.093}, "volume_above_measured_percent": 5.5, "vCPU_hours": 1.7, "longest_run": "Our DFT code, r²SCANh relaxation (8 atoms, 24 k-points, 7 steps): 3.5 min on 16 vCPUs (AMD EPYC)"}, {"method": "HSE06, corrected for spin–orbit coupling", "program": "our DFT code", "structure_from": "HSE06", "spin_orbit_shift_from": {"formation energy": "r²SCAN+SOC in our DFT code"}, "values": {"formation energy": -0.43}, "minus_measured": {"formation energy": 0.14}, "vCPU_hours": 0.61, "longest_run": "Our DFT code, HSE06+SOC single point with band energies (8 atoms, 18 k-points, bands at 1 k-point): 2.0 min on 16 vCPUs (AMD EPYC)"}], "the RPA": [{"method": "RPA", "program": "VASP 6.6.1", "structure_from": "r²SCAN+rVV10", "qualified_as": {"formation energy": "from white Sn"}, "uncertainty_of_the_calculation": {"formation energy": 0.03, "cohesive energy": 0.06}, "notes": ["The RPA's orbitals, r²SCAN's and not PBEsol's, were chosen here partly because they matched measured energies and volumes slightly better, in tests that may have included this crystal."], "values": {"formation energy": -0.55, "cohesive energy": 3.56}, "minus_measured": {"formation energy": 0.02, "cohesive energy": -0.01}}], "quantum Monte Carlo and coupled clusters": [{"method": "AFQMC", "program": "Our DFT code; VASP 6.6.1", "structure_from": "r²SCAN+rVV10", "uncertainty_of_the_calculation": {"cohesive energy": 0.08}, "notes": ["Our DFT code calculated the energy by auxiliary-field quantum Monte Carlo (AFQMC) for the structure that r²SCAN+rVV10 relaxed, in a supercell of 16 atoms at one k-point, with a basis made from PBEsol's orbitals. VASP carried it to the infinite crystal by the random-phase approximation (RPA) on Hartree–Fock orbitals."], "values": {"cohesive energy": 3.77}, "minus_measured": {"cohesive energy": 0.2}}, {"method": "diffusion Monte Carlo", "program": "QMCPACK 4.4.0; Quantum ESPRESSO 7.5", "structure_from": "r²SCAN+rVV10", "uncertainty_of_the_calculation": {"cohesive energy": 0.07}, "notes": ["In our tests, compounds of Ga, Ge, In, Sn, Pb and Bi, whose pseudopotentials have the outer d shell in the core, were bound from 0.5 eV too strongly to 1.2 too weakly for each such atom, so the cohesive energy of SnS may be off by up to 0.60 eV per atom, beyond its error.", "Spin–orbit coupling, which is left out, lowers the free atoms by about 0.16 eV per atom, by measured or calculated levels, so the cohesive energy of SnS is too high by up to about that much, here and in a functional alike."], "values": {"cohesive energy": 3.66}, "minus_measured": {"cohesive energy": 0.09}}]}, "without_a_value": [{"methods": ["AM05 in VASP"], "why": "It ran, and gave no value of this that we count. Its report says: Elemental S couldn't be calculated in AM05, so there is no formation energy."}, {"methods": ["revTPSS in VASP"], "why": "Our set-up doesn't run it."}, {"methods": ["r²SCAN-L in VASP"], "why": "Our set-up doesn't run it."}]}